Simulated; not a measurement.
{"formula": "Ni2NbAl", "space_group": "Fm-3m", "property": "Sommerfeld coefficient", "units": {"Sommerfeld coefficient": "mJ/(mol K²)"}, "notes": ["A measured coefficient includes the enhancement of the electrons' mass by phonons and by spin fluctuations.", "A value from a ground state's bands leaves out spin–orbit coupling.", "Where a quantity has two measured values, the differences are from the first that is of the same thing as the calculation.", "The starting structure is a calculated one from the Materials Project, with 4 atoms in the primitive cell.", "A method without structure_from relaxed the crystal itself. Its time sums all of its runs on this crystal, with any search of magnetic orders. A method with structure_from starts from that ground state, whose runs its time leaves out, and so does one with relaxed_again_from, which then relaxes the crystal by its own method. Runs on elements and free atoms, which many crystals share, are mostly left out too. Machines differ, so like runs' times can differ severalfold. K-points are counted before symmetry."], "measured": [{"quantity": "Sommerfeld coefficient", "value": 8, "source": "quoted by Sreenivasa Reddy et al., arXiv:1603.01104, 2016"}, {"quantity": "Sommerfeld coefficient", "value": 11.03, "source": "quoted by Sreenivasa Reddy et al., arXiv:1603.01104, 2016"}], "calculated": {"the local density approximation": [{"method": "LDA's bands alone, averaged over about 0.1 eV", "program": "our DFT code", "values": {"Sommerfeld coefficient": 5.22}, "minus_measured": {"Sommerfeld coefficient": -2.78}, "magnetic_order": "none", "vCPU_hours": 0.073, "longest_run": "Our DFT code, LDA single point (8 atoms, 432 k-points, spin-polarised, light settings): 8 s on 4 vCPUs (AMD EPYC)"}], "GGAs": [{"method": "AM05's bands alone, averaged over about 0.1 eV", "program": "VASP 6.6.1", "values": {"Sommerfeld coefficient": 5.39}, "minus_measured": {"Sommerfeld coefficient": -2.61}, "magnetic_order": "none"}, {"method": "BLYP's bands alone, averaged over about 0.1 eV", "program": "our DFT code", "values": {"Sommerfeld coefficient": 5.64}, "minus_measured": {"Sommerfeld coefficient": -2.36}, "magnetic_order": "none", "vCPU_hours": 0.11, "longest_run": "Our DFT code, BLYP relaxation (4 atoms, 16×16×16 k-mesh, 4 steps): 8 s on 4 vCPUs (AMD EPYC)"}, {"method": "PBE's bands alone, averaged over about 0.1 eV", "program": "VASP 6.6.1", "values": {"Sommerfeld coefficient": 5.59}, "minus_measured": {"Sommerfeld coefficient": -2.41}, "magnetic_order": "none"}, {"method": "PBE's bands alone, averaged over about 0.1 eV", "program": "our DFT code", "values": {"Sommerfeld coefficient": 5.61}, "minus_measured": {"Sommerfeld coefficient": -2.39}, "magnetic_order": "none", "vCPU_hours": 0.11, "longest_run": "Our DFT code, PBE single point (8 atoms, 432 k-points, spin-polarised, light settings): 9 s on 4 vCPUs (AMD EPYC)"}, {"method": "PBEsol's bands alone, averaged over about 0.1 eV", "program": "our DFT code", "values": {"Sommerfeld coefficient": 5.43}, "minus_measured": {"Sommerfeld coefficient": -2.57}, "magnetic_order": "none", "vCPU_hours": 0.11, "longest_run": "Our DFT code, PBEsol single point (8 atoms, 432 k-points, spin-polarised, light settings): 9 s on 4 vCPUs (AMD EPYC)"}, {"method": "PBEsol's bands alone, averaged over about 0.1 eV", "program": "VASP 6.6.1", "values": {"Sommerfeld coefficient": 5.4}, "minus_measured": {"Sommerfeld coefficient": -2.6}, "magnetic_order": "none"}, {"method": "revPBE's bands alone, averaged over about 0.1 eV", "program": "our DFT code", "values": {"Sommerfeld coefficient": 5.71}, "minus_measured": {"Sommerfeld coefficient": -2.29}, "magnetic_order": "none", "vCPU_hours": 0.097, "longest_run": "Our DFT code, revPBE single point (8 atoms, 256 k-points, spin-polarised, light settings): 7 s on 4 vCPUs (AMD EPYC)"}, {"method": "RPBE's bands alone, averaged over about 0.1 eV", "program": "our DFT code", "values": {"Sommerfeld coefficient": 5.72}, "minus_measured": {"Sommerfeld coefficient": -2.28}, "magnetic_order": "none", "vCPU_hours": 0.093, "longest_run": "Our DFT code, RPBE relaxation (4 atoms, 16×16×16 k-mesh, 4 steps): 7 s on 4 vCPUs (AMD EPYC)"}], "GGAs with dispersion forces": [{"method": "BEEF-vdW's bands alone, averaged over about 0.1 eV", "program": "VASP 6.6.1", "values": {"Sommerfeld coefficient": 5.57}, "minus_measured": {"Sommerfeld coefficient": -2.43}, "magnetic_order": "none"}, {"method": "optB86b-vdW's bands alone, averaged over about 0.1 eV", "program": "VASP 6.6.1", "values": {"Sommerfeld coefficient": 5.41}, "minus_measured": {"Sommerfeld coefficient": -2.59}, "magnetic_order": "none"}, {"method": "optB88-vdW's bands alone, averaged over about 0.1 eV", "program": "VASP 6.6.1", "values": {"Sommerfeld coefficient": 5.44}, "minus_measured": {"Sommerfeld coefficient": -2.56}, "magnetic_order": "none"}, {"method": "PBE+D3's bands alone, averaged over about 0.1 eV", "program": "our DFT code", "values": {"Sommerfeld coefficient": 5.41}, "minus_measured": {"Sommerfeld coefficient": -2.59}, "magnetic_order": "none", "vCPU_hours": 0.12, "longest_run": "Our DFT code, PBE+D3 single point (8 atoms, 432 k-points, spin-polarised, light settings): 9 s on 4 vCPUs (AMD EPYC)"}, {"method": "rev-vdW-DF2's bands alone, averaged over about 0.1 eV", "program": "VASP 6.6.1", "values": {"Sommerfeld coefficient": 5.42}, "minus_measured": {"Sommerfeld coefficient": -2.58}, "magnetic_order": "none"}, {"method": "revPBE+D3's bands alone, averaged over about 0.1 eV", "program": "our DFT code", "values": {"Sommerfeld coefficient": 5.33}, "minus_measured": {"Sommerfeld coefficient": -2.67}, "magnetic_order": "none", "vCPU_hours": 0.1, "longest_run": "Our DFT code, revPBE+D3 single point (8 atoms, 432 k-points, spin-polarised, light settings): 8 s on 4 vCPUs (AMD EPYC)"}, {"method": "rVV10's bands alone, averaged over about 0.1 eV", "program": "VASP 6.6.1", "values": {"Sommerfeld coefficient": 5.65}, "minus_measured": {"Sommerfeld coefficient": -2.35}, "magnetic_order": "none"}, {"method": "vdW-DF-cx's bands alone, averaged over about 0.1 eV", "program": "VASP 6.6.1", "values": {"Sommerfeld coefficient": 5.38}, "minus_measured": {"Sommerfeld coefficient": -2.62}, "magnetic_order": "none"}, {"method": "vdW-DF2's bands alone, averaged over about 0.1 eV", "program": "VASP 6.6.1", "values": {"Sommerfeld coefficient": 5.7}, "minus_measured": {"Sommerfeld coefficient": -2.3}, "magnetic_order": "none"}, {"method": "vdW-DF3-opt2's bands alone, averaged over about 0.1 eV", "program": "VASP 6.6.1", "values": {"Sommerfeld coefficient": 5.4}, "minus_measured": {"Sommerfeld coefficient": -2.6}, "magnetic_order": "none"}], "meta-GGAs": [{"method": "LAK's bands alone, averaged over about 0.1 eV", "program": "VASP 6.6.1", "values": {"Sommerfeld coefficient": 5.33}, "minus_measured": {"Sommerfeld coefficient": -2.67}, "magnetic_order": "none"}, {"method": "MS2's bands alone, averaged over about 0.1 eV", "program": "VASP 6.6.1", "values": {"Sommerfeld coefficient": 5.1}, "minus_measured": {"Sommerfeld coefficient": -2.9}, "magnetic_order": "none"}, {"method": "OFR2's bands alone, averaged over about 0.1 eV", "program": "VASP 6.6.1", "values": {"Sommerfeld coefficient": 5.36}, "minus_measured": {"Sommerfeld coefficient": -2.64}, "magnetic_order": "none"}, {"method": "revTPSS's bands alone, averaged over about 0.1 eV", "program": "VASP 6.6.1", "values": {"Sommerfeld coefficient": 5.35}, "minus_measured": {"Sommerfeld coefficient": -2.65}, "magnetic_order": "none"}, {"method": "r²SCAN's bands alone, averaged over about 0.1 eV", "program": "our DFT code", "values": {"Sommerfeld coefficient": 5.13}, "minus_measured": {"Sommerfeld coefficient": -2.87}, "magnetic_order": "none", "vCPU_hours": 0.11, "longest_run": "Our DFT code, r²SCAN single point (8 atoms, 432 k-points, spin-polarised, light settings): 15 s on 4 vCPUs (AMD EPYC)"}, {"method": "r²SCAN's bands alone, averaged over about 0.1 eV", "program": "VASP 6.6.1", "values": {"Sommerfeld coefficient": 5.11}, "minus_measured": {"Sommerfeld coefficient": -2.89}, "magnetic_order": "none"}, {"method": "r²SCAN's bands alone, averaged over about 0.1 eV", "program": "ABINIT 10.8.3", "values": {"Sommerfeld coefficient": 5.11}, "minus_measured": {"Sommerfeld coefficient": -2.89}, "magnetic_order": "none"}, {"method": "r²SCAN+D3's bands alone, averaged over about 0.1 eV", "program": "our DFT code", "values": {"Sommerfeld coefficient": 5.05}, "minus_measured": {"Sommerfeld coefficient": -2.95}, "magnetic_order": "none", "vCPU_hours": 0.14, "longest_run": "Our DFT code, r²SCAN+D3 single point (8 atoms, 432 k-points, spin-polarised, light settings): 11 s on 4 vCPUs (AMD EPYC)"}, {"method": "r²SCAN+D4's bands alone, averaged over about 0.1 eV", "program": "our DFT code", "values": {"Sommerfeld coefficient": 5.09}, "minus_measured": {"Sommerfeld coefficient": -2.91}, "magnetic_order": "none", "vCPU_hours": 0.14, "longest_run": "Our DFT code, r²SCAN+D4 single point (8 atoms, 432 k-points, spin-polarised, light settings): 12 s on 4 vCPUs (AMD EPYC)"}, {"method": "r²SCAN+rVV10's bands alone, averaged over about 0.1 eV", "program": "our DFT code", "values": {"Sommerfeld coefficient": 5.1}, "minus_measured": {"Sommerfeld coefficient": -2.9}, "magnetic_order": "none", "vCPU_hours": 0.22, "longest_run": "Our DFT code, r²SCAN+rVV10 single point (8 atoms, 432 k-points, spin-polarised, light settings): 13 s on 4 vCPUs (AMD EPYC)"}, {"method": "r²SCAN-L's bands alone, averaged over about 0.1 eV", "program": "VASP 6.6.1", "values": {"Sommerfeld coefficient": 5.48}, "minus_measured": {"Sommerfeld coefficient": -2.52}, "magnetic_order": "none"}]}, "without_a_value": [{"methods": ["SCAN in VASP"], "why": "Our set-up doesn't run it."}, {"methods": ["PBE+U in our DFT code"], "why": "Our set-up doesn't run it: PBE+U's Hubbard U and elements' energies were fitted to oxides, and don't hold in an alloy."}]}